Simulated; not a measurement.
{"formula": "Zr3N4", "space_group": "I-43d", "property": "cell", "units": {"volume": "Å³ per atom", "a": "Å"}, "notes": ["The measured volume is a single paper's, mostly at room temperature, and other papers' can differ from it by 1 or 2%.", "A calculated cell leaves out zero-point and thermal expansion, unless its method names them.", "The starting structure is a measured one from the Crystallography Open Database, with 14 atoms in the primitive cell.", "A method without structure_from relaxed the crystal itself. Its time sums all of its runs on this crystal, with any search of magnetic orders. A method with structure_from starts from that ground state, whose runs its time leaves out, and so does one with relaxed_again_from, which then relaxes the crystal by its own method. Runs on elements and free atoms, which many crystals share, are mostly left out too. Machines differ, so like runs' times can differ severalfold. K-points are counted before symmetry."], "measured": [{"quantity": "volume", "value": 10.94, "conditions": "at an unlisted temperature", "source": "Zerr et al., Nature Materials, 2003; COD 1533301"}, {"quantity": "a", "value": 6.74, "conditions": "at an unlisted temperature", "source": "Zerr et al., Nature Materials, 2003; COD 1533301"}], "calculated": {"the local density approximation": [{"method": "LDA", "program": "our DFT code", "values": {"volume": 10.54, "a": 6.657}, "minus_measured": {"volume": -0.4, "a": -0.083}, "volume_above_measured_percent": -3.6, "vCPU_hours": 0.05, "longest_run": "Our DFT code, LDA single point (14 atoms, 7×7×7 k-mesh): 13 s on 4 vCPUs (AMD EPYC)"}], "GGAs": [{"method": "BLYP", "program": "our DFT code", "values": {"volume": 11.81, "a": 6.916}, "minus_measured": {"volume": 0.87, "a": 0.176}, "volume_above_measured_percent": 8.0, "vCPU_hours": 0.042, "longest_run": "Our DFT code, BLYP single point with band energies (14 atoms, 6×6×6 k-mesh, bands at 47 k-points): 9 s on 4 vCPUs (AMD EPYC)"}, {"method": "PBE", "program": "VASP 6.6.1", "values": {"volume": 11.15, "a": 6.783}, "minus_measured": {"volume": 0.21, "a": 0.043}, "volume_above_measured_percent": 1.9}, {"method": "PBE", "program": "our DFT code", "values": {"volume": 11.14, "a": 6.782}, "minus_measured": {"volume": 0.2, "a": 0.042}, "volume_above_measured_percent": 1.9, "vCPU_hours": 0.048, "longest_run": "Our DFT code, PBE single point with band energies (14 atoms, 6×6×6 k-mesh, bands at 47 k-points): 14 s on 4 vCPUs (AMD EPYC)"}, {"method": "PBEsol", "program": "our DFT code", "values": {"volume": 10.75, "a": 6.703}, "minus_measured": {"volume": -0.19, "a": -0.037}, "volume_above_measured_percent": -1.6, "vCPU_hours": 0.058, "longest_run": "Our DFT code, PBEsol relaxation (14 atoms, 5×5×5 k-mesh, 9 steps): 21 s on 4 vCPUs (AMD EPYC)"}, {"method": "PBEsol", "program": "VASP 6.6.1", "values": {"volume": 10.76, "a": 6.704}, "minus_measured": {"volume": -0.18, "a": -0.036}, "volume_above_measured_percent": -1.6}, {"method": "revPBE", "program": "our DFT code", "values": {"volume": 11.33, "a": 6.819}, "minus_measured": {"volume": 0.39, "a": 0.079}, "volume_above_measured_percent": 3.6, "vCPU_hours": 0.053, "longest_run": "Our DFT code, revPBE single point (14 atoms, 256 k-points): 16 s on 4 vCPUs (AMD EPYC)"}, {"method": "RPBE", "program": "our DFT code", "values": {"volume": 11.41, "a": 6.836}, "minus_measured": {"volume": 0.47, "a": 0.096}, "volume_above_measured_percent": 4.3, "vCPU_hours": 0.047, "longest_run": "Our DFT code, RPBE single point with band energies (14 atoms, 6×6×6 k-mesh, bands at 47 k-points): 9 s on 4 vCPUs (AMD EPYC)"}], "GGAs with dispersion forces": [{"method": "BEEF-vdW", "program": "VASP 6.6.1", "values": {"volume": 11.25, "a": 6.804}, "minus_measured": {"volume": 0.31, "a": 0.064}, "volume_above_measured_percent": 2.9}, {"method": "optB86b-vdW", "program": "VASP 6.6.1", "values": {"volume": 10.96, "a": 6.745}, "minus_measured": {"volume": 0.02, "a": 0.005}, "volume_above_measured_percent": 0.2}, {"method": "optB88-vdW", "program": "VASP 6.6.1", "values": {"volume": 11.13, "a": 6.781}, "minus_measured": {"volume": 0.19, "a": 0.041}, "volume_above_measured_percent": 1.8}, {"method": "PBE+D3", "program": "our DFT code", "values": {"volume": 10.84, "a": 6.72}, "minus_measured": {"volume": -0.1, "a": -0.02}, "volume_above_measured_percent": -0.9, "vCPU_hours": 0.053, "longest_run": "Our DFT code, PBE+D3 relaxation (14 atoms, 5×5×5 k-mesh, 8 steps): 10 s on 4 vCPUs (AMD EPYC)"}, {"method": "rev-vdW-DF2", "program": "VASP 6.6.1", "values": {"volume": 10.97, "a": 6.748}, "minus_measured": {"volume": 0.03, "a": 0.008}, "volume_above_measured_percent": 0.4}, {"method": "revPBE+D3", "program": "our DFT code", "values": {"volume": 10.73, "a": 6.697}, "minus_measured": {"volume": -0.21, "a": -0.043}, "volume_above_measured_percent": -1.9, "vCPU_hours": 0.051, "longest_run": "Our DFT code, revPBE+D3 single point (14 atoms, 7×7×7 k-mesh): 11 s on 4 vCPUs (AMD EPYC)"}, {"method": "rVV10", "program": "VASP 6.6.1", "values": {"volume": 11.46, "a": 6.847}, "minus_measured": {"volume": 0.52, "a": 0.107}, "volume_above_measured_percent": 4.8}, {"method": "vdW-DF-cx", "program": "VASP 6.6.1", "values": {"volume": 10.85, "a": 6.722}, "minus_measured": {"volume": -0.09, "a": -0.018}, "volume_above_measured_percent": -0.8}, {"method": "vdW-DF2", "program": "VASP 6.6.1", "values": {"volume": 12.13, "a": 6.978}, "minus_measured": {"volume": 1.19, "a": 0.238}, "volume_above_measured_percent": 11.0}, {"method": "vdW-DF3-opt2", "program": "VASP 6.6.1", "values": {"volume": 10.94, "a": 6.74}, "minus_measured": {"volume": 0.0, "a": 0.0}, "volume_above_measured_percent": 0.0}], "meta-GGAs": [{"method": "LAK", "program": "VASP 6.6.1", "values": {"volume": 11.5, "a": 6.853}, "minus_measured": {"volume": 0.56, "a": 0.113}, "volume_above_measured_percent": 5.1}, {"method": "MS2", "program": "VASP 6.6.1", "values": {"volume": 10.94, "a": 6.74}, "minus_measured": {"volume": 0.0, "a": 0.0}, "volume_above_measured_percent": 0.0}, {"method": "OFR2", "program": "VASP 6.6.1", "values": {"volume": 10.91, "a": 6.735}, "minus_measured": {"volume": -0.03, "a": -0.005}, "volume_above_measured_percent": -0.2}, {"method": "revTPSS", "program": "VASP 6.6.1", "values": {"volume": 10.97, "a": 6.747}, "minus_measured": {"volume": 0.03, "a": 0.007}, "volume_above_measured_percent": 0.3}, {"method": "r²SCAN", "program": "our DFT code", "values": {"volume": 11.11, "a": 6.776}, "minus_measured": {"volume": 0.17, "a": 0.036}, "volume_above_measured_percent": 1.6, "vCPU_hours": 0.026, "longest_run": "Our DFT code, r²SCAN single point (14 atoms, 4×4×4 k-mesh, spin-polarised): 5 s on 4 vCPUs (AMD EPYC)"}, {"method": "r²SCAN", "program": "VASP 6.6.1", "values": {"volume": 11.11, "a": 6.777}, "minus_measured": {"volume": 0.17, "a": 0.037}, "volume_above_measured_percent": 1.6}, {"method": "r²SCAN", "program": "ABINIT 10.8.3", "values": {"volume": 11.13, "a": 6.779}, "minus_measured": {"volume": 0.19, "a": 0.039}, "volume_above_measured_percent": 1.8}, {"method": "r²SCAN+D3", "program": "our DFT code", "values": {"volume": 10.96, "a": 6.745}, "minus_measured": {"volume": 0.02, "a": 0.005}, "volume_above_measured_percent": 0.2, "vCPU_hours": 0.038, "longest_run": "Our DFT code, r²SCAN+D3 single point with band energies (14 atoms, 4×4×4 k-mesh, bands at 32 k-points): 8 s on 4 vCPUs (AMD EPYC)"}, {"method": "r²SCAN+D4", "program": "our DFT code", "values": {"volume": 11.02, "a": 6.757}, "minus_measured": {"volume": 0.08, "a": 0.017}, "volume_above_measured_percent": 0.8, "vCPU_hours": 0.038, "longest_run": "Our DFT code, r²SCAN+D4 relaxation (14 atoms, 4×4×4 k-mesh, 5 steps): 8 s on 4 vCPUs (AMD EPYC)"}, {"method": "r²SCAN+rVV10", "program": "our DFT code", "values": {"volume": 11.01, "a": 6.756}, "minus_measured": {"volume": 0.07, "a": 0.016}, "volume_above_measured_percent": 0.7, "vCPU_hours": 0.05, "longest_run": "Our DFT code, r²SCAN+rVV10 single point with band energies (14 atoms, 6×6×6 k-mesh, bands at 47 k-points): 11 s on 4 vCPUs (AMD EPYC)"}, {"method": "r²SCAN-L", "program": "VASP 6.6.1", "values": {"volume": 11.11, "a": 6.775}, "minus_measured": {"volume": 0.17, "a": 0.035}, "volume_above_measured_percent": 1.6}, {"method": "SCAN", "program": "VASP 6.6.1", "values": {"volume": 11.08, "a": 6.77}, "minus_measured": {"volume": 0.14, "a": 0.03}, "volume_above_measured_percent": 1.4}], "hybrid functionals": [{"method": "B3LYP", "program": "our DFT code", "values": {"volume": 11.46, "a": 6.846}, "minus_measured": {"volume": 0.52, "a": 0.106}, "volume_above_measured_percent": 4.8, "vCPU_hours": 0.34, "longest_run": "Our DFT code, B3LYP relaxation (14 atoms, 32 k-points, 6 steps): 37 s on 16 vCPUs (Intel Xeon)"}, {"method": "HSE06", "program": "our DFT code", "values": {"volume": 10.93, "a": 6.738}, "minus_measured": {"volume": -0.01, "a": -0.002}, "volume_above_measured_percent": -0.1, "vCPU_hours": 0.49, "longest_run": "Our DFT code, HSE06 single point with band energies (14 atoms, 5×5×5 k-mesh, bands at 1 k-point): 60 s on 16 vCPUs (Intel Xeon)"}, {"method": "HSE06", "program": "VASP 6.6.1", "values": {"volume": 10.92, "a": 6.737}, "minus_measured": {"volume": -0.02, "a": -0.003}, "volume_above_measured_percent": -0.1}, {"method": "HSE06+D3", "program": "our DFT code", "values": {"volume": 10.55, "a": 6.66}, "minus_measured": {"volume": -0.39, "a": -0.08}, "volume_above_measured_percent": -3.5, "vCPU_hours": 0.33, "longest_run": "Our DFT code, HSE06+D3 relaxation (14 atoms, 4×4×4 k-mesh, 5 steps): 34 s on 16 vCPUs (AMD EPYC)"}, {"method": "HSEsol", "program": "our DFT code", "values": {"volume": 10.67, "a": 6.686}, "minus_measured": {"volume": -0.27, "a": -0.054}, "volume_above_measured_percent": -2.4, "vCPU_hours": 0.69, "longest_run": "Our DFT code, HSEsol relaxation (14 atoms, 32 k-points, 6 steps): 1.8 min on 16 vCPUs (Intel Xeon)"}, {"method": "PBE0", "program": "our DFT code", "values": {"volume": 10.94, "a": 6.742}, "minus_measured": {"volume": 0.0, "a": 0.002}, "volume_above_measured_percent": 0.1, "vCPU_hours": 0.6, "longest_run": "Our DFT code, PBE0 single point with band energies (14 atoms, 5×5×5 k-mesh, bands at 1 k-point): 68 s on 16 vCPUs (Intel Xeon)"}, {"method": "r²SCAN0", "program": "our DFT code", "values": {"volume": 10.97, "a": 6.747}, "minus_measured": {"volume": 0.03, "a": 0.007}, "volume_above_measured_percent": 0.3, "vCPU_hours": 0.42, "longest_run": "Our DFT code, r²SCAN0 single point with band energies (14 atoms, 5×5×5 k-mesh, bands at 1 k-point): 63 s on 16 vCPUs (Intel Xeon)"}, {"method": "r²SCANh", "program": "our DFT code", "values": {"volume": 11.05, "a": 6.764}, "minus_measured": {"volume": 0.11, "a": 0.024}, "volume_above_measured_percent": 1.1, "vCPU_hours": 0.35, "longest_run": "Our DFT code, r²SCANh single point with band energies (14 atoms, 5×5×5 k-mesh, bands at 1 k-point): 35 s on 16 vCPUs (AMD EPYC)"}]}, "without_a_value": [{"methods": ["AM05 in VASP"], "why": "It gave no result. The electrons did not reach self-consistency."}]}